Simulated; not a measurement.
{"formula": "CdMoTeO6", "space_group": "P-42_1m", "property": "cell", "units": {"volume": "Å³ per atom", "a": "Å", "c": "Å"}, "notes": ["The measured volume is a single paper's, mostly at room temperature, and other papers' can differ from it by 1 or 2%.", "A calculated cell leaves out zero-point and thermal expansion, unless its method names them.", "The starting structure is a measured one from the Crystallography Open Database, with 18 atoms in the primitive cell.", "The ground states with a U are in PBE+U (U = 4.38 eV on Mo).", "A method without structure_from relaxed the crystal itself. Its time sums all of its runs on this crystal, with any search of magnetic orders. A method with structure_from starts from that ground state, whose runs its time leaves out, and so does one with relaxed_again_from, which then relaxes the crystal by its own method. Runs on elements and free atoms, which many crystals share, are mostly left out too. Machines differ, so like runs' times can differ severalfold. K-points are counted before symmetry."], "caution": "Some of these results are doubtful; see the notes after them.", "measured": [{"quantity": "volume", "value": 14.07, "conditions": "at an unlisted temperature", "source": "Zhao et al., Journal of Materials Chemistry C, 2013; COD 7233205"}, {"quantity": "a", "value": 5.286, "conditions": "at an unlisted temperature", "source": "Zhao et al., Journal of Materials Chemistry C, 2013; COD 7233205"}, {"quantity": "c", "value": 9.066, "conditions": "at an unlisted temperature", "source": "Zhao et al., Journal of Materials Chemistry C, 2013; COD 7233205"}], "calculated": {"the local density approximation": [{"method": "LDA", "program": "our DFT code", "values": {"volume": 13.16, "a": 5.201, "c": 8.754}, "minus_measured": {"volume": -0.91, "a": -0.085, "c": -0.312}, "volume_above_measured_percent": -6.5, "vCPU_hours": 0.14, "longest_run": "Our DFT code, LDA relaxation (18 atoms, 36 k-points, 9 steps): 35 s on 4 vCPUs (AMD EPYC)"}], "GGAs": [{"method": "AM05", "program": "VASP 6.6.1", "values": {"volume": 14.33, "a": 5.281, "c": 9.249}, "minus_measured": {"volume": 0.26, "a": -0.005, "c": 0.183}, "volume_above_measured_percent": 1.8}, {"method": "BLYP", "program": "our DFT code", "values": {"volume": 16.1, "a": 5.41, "c": 9.9}, "minus_measured": {"volume": 2.03, "a": 0.124, "c": 0.834}, "volume_above_measured_percent": 14.4, "vCPU_hours": 0.19, "longest_run": "Our DFT code, BLYP relaxation (18 atoms, 36 k-points, 11 steps): 23 s on 4 vCPUs (AMD EPYC)"}, {"method": "PBE", "program": "VASP 6.6.1", "values": {"volume": 15.01, "a": 5.342, "c": 9.467}, "minus_measured": {"volume": 0.94, "a": 0.056, "c": 0.401}, "volume_above_measured_percent": 6.6}, {"method": "PBE", "program": "our DFT code", "values": {"volume": 15.03, "a": 5.346, "c": 9.468}, "minus_measured": {"volume": 0.96, "a": 0.06, "c": 0.402}, "volume_above_measured_percent": 6.8, "vCPU_hours": 0.13, "longest_run": "Our DFT code, PBE relaxation (18 atoms, 36 k-points, 10 steps): 29 s on 4 vCPUs (AMD EPYC)"}, {"method": "PBEsol", "program": "our DFT code", "values": {"volume": 13.87, "a": 5.267, "c": 8.998}, "minus_measured": {"volume": -0.2, "a": -0.019, "c": -0.068}, "volume_above_measured_percent": -1.5, "vCPU_hours": 0.14, "longest_run": "Our DFT code, PBEsol relaxation (18 atoms, 36 k-points, 9 steps): 36 s on 4 vCPUs (AMD EPYC)"}, {"method": "PBEsol", "program": "VASP 6.6.1", "values": {"volume": 13.86, "a": 5.265, "c": 9.003}, "minus_measured": {"volume": -0.21, "a": -0.021, "c": -0.063}, "volume_above_measured_percent": -1.5}, {"method": "revPBE", "program": "our DFT code", "caution": "Some of these results are doubtful; see the notes after them.", "values": {"volume": 17.64, "a": 5.384, "c": 10.956}, "minus_measured": {"volume": 3.57, "a": 0.098, "c": 1.89}, "volume_above_measured_percent": 25.4, "vCPU_hours": 0.14, "longest_run": "Our DFT code, revPBE relaxation (18 atoms, 36 k-points, 14 steps): 33 s on 4 vCPUs (AMD EPYC)", "notes_on_the_results": {"notes": ["Its relaxation moved far from the starting structure, so its bonding may differ from the real crystal's.", "Its layers, chains or molecules are all but unbound in this functional, so its volume probably depends on where the relaxation stopped."]}}, {"method": "RPBE", "program": "our DFT code", "caution": "Some of these results are doubtful; see the notes after them.", "values": {"volume": 17.34, "a": 5.4, "c": 10.704}, "minus_measured": {"volume": 3.27, "a": 0.114, "c": 1.638}, "volume_above_measured_percent": 23.2, "vCPU_hours": 0.14, "longest_run": "Our DFT code, RPBE relaxation (18 atoms, 36 k-points, 12 steps): 27 s on 4 vCPUs (AMD EPYC)", "notes_on_the_results": {"notes": ["Its relaxation moved far from the starting structure, so its bonding may differ from the real crystal's.", "Its layers, chains or molecules are all but unbound in this functional, so its volume probably depends on where the relaxation stopped."]}}], "GGAs with dispersion forces": [{"method": "BEEF-vdW", "program": "VASP 6.6.1", "values": {"volume": 15.4, "a": 5.368, "c": 9.623}, "minus_measured": {"volume": 1.33, "a": 0.082, "c": 0.557}, "volume_above_measured_percent": 9.4}, {"method": "optB86b-vdW", "program": "VASP 6.6.1", "values": {"volume": 14.07, "a": 5.293, "c": 9.041}, "minus_measured": {"volume": 0.0, "a": 0.007, "c": -0.025}, "volume_above_measured_percent": 0.0}, {"method": "optB88-vdW", "program": "VASP 6.6.1", "values": {"volume": 14.26, "a": 5.314, "c": 9.093}, "minus_measured": {"volume": 0.19, "a": 0.028, "c": 0.027}, "volume_above_measured_percent": 1.4}, {"method": "PBE+D3", "program": "our DFT code", "caution": "Some of these results are doubtful; see the notes after them.", "values": {"volume": 14.17, "a": 5.298, "c": 9.084}, "minus_measured": {"volume": 0.1, "a": 0.012, "c": 0.018}, "volume_above_measured_percent": 0.7, "vCPU_hours": 0.16, "longest_run": "Our DFT code, PBE+D3 single point with band energies (18 atoms, 36 k-points, bands at 44 k-points): 27 s on 4 vCPUs (AMD EPYC)"}, {"method": "rev-vdW-DF2", "program": "VASP 6.6.1", "values": {"volume": 14.15, "a": 5.299, "c": 9.069}, "minus_measured": {"volume": 0.08, "a": 0.013, "c": 0.003}, "volume_above_measured_percent": 0.5}, {"method": "revPBE+D3", "program": "our DFT code", "caution": "Some of these results are doubtful; see the notes after them.", "values": {"volume": 14.17, "a": 5.298, "c": 9.087}, "minus_measured": {"volume": 0.1, "a": 0.012, "c": 0.021}, "volume_above_measured_percent": 0.7, "vCPU_hours": 0.13, "longest_run": "Our DFT code, revPBE+D3 single point with band energies (18 atoms, 36 k-points, bands at 44 k-points): 28 s on 4 vCPUs (AMD EPYC)"}, {"method": "rVV10", "program": "VASP 6.6.1", "values": {"volume": 14.46, "a": 5.346, "c": 9.104}, "minus_measured": {"volume": 0.39, "a": 0.06, "c": 0.038}, "volume_above_measured_percent": 2.7}, {"method": "vdW-DF-cx", "program": "VASP 6.6.1", "values": {"volume": 13.92, "a": 5.276, "c": 8.998}, "minus_measured": {"volume": -0.15, "a": -0.01, "c": -0.068}, "volume_above_measured_percent": -1.1}, {"method": "vdW-DF2", "program": "VASP 6.6.1", "values": {"volume": 15.43, "a": 5.435, "c": 9.403}, "minus_measured": {"volume": 1.36, "a": 0.149, "c": 0.337}, "volume_above_measured_percent": 9.6}, {"method": "vdW-DF3-opt2", "program": "VASP 6.6.1", "values": {"volume": 14.0, "a": 5.287, "c": 9.017}, "minus_measured": {"volume": -0.07, "a": 0.001, "c": -0.049}, "volume_above_measured_percent": -0.5}], "meta-GGAs": [{"method": "LAK", "program": "VASP 6.6.1", "values": {"volume": 14.52, "a": 5.324, "c": 9.22}, "minus_measured": {"volume": 0.45, "a": 0.038, "c": 0.154}, "volume_above_measured_percent": 3.2}, {"method": "MS2", "program": "VASP 6.6.1", "values": {"volume": 14.08, "a": 5.271, "c": 9.125}, "minus_measured": {"volume": 0.01, "a": -0.015, "c": 0.059}, "volume_above_measured_percent": 0.1}, {"method": "revTPSS", "program": "VASP 6.6.1", "values": {"volume": 14.19, "a": 5.297, "c": 9.101}, "minus_measured": {"volume": 0.12, "a": 0.011, "c": 0.035}, "volume_above_measured_percent": 0.8}, {"method": "r²SCAN", "program": "our DFT code", "values": {"volume": 14.17, "a": 5.286, "c": 9.128}, "minus_measured": {"volume": 0.1, "a": 0.0, "c": 0.062}, "volume_above_measured_percent": 0.7, "vCPU_hours": 0.18, "longest_run": "Our DFT code, r²SCAN relaxation (18 atoms, 150 k-points, 2 steps): 17 s on 16 vCPUs (Intel Xeon)"}, {"method": "r²SCAN", "program": "VASP 6.6.1", "values": {"volume": 14.16, "a": 5.284, "c": 9.128}, "minus_measured": {"volume": 0.09, "a": -0.002, "c": 0.062}, "volume_above_measured_percent": 0.6}, {"method": "r²SCAN+D3", "program": "our DFT code", "caution": "Some of these results are doubtful; see the notes after them.", "values": {"volume": 13.88, "a": 5.264, "c": 9.014}, "minus_measured": {"volume": -0.19, "a": -0.022, "c": -0.052}, "volume_above_measured_percent": -1.4, "vCPU_hours": 0.19, "longest_run": "Our DFT code, r²SCAN+D3 relaxation (18 atoms, 36 k-points, 8 steps): 29 s on 4 vCPUs (AMD EPYC)"}, {"method": "r²SCAN+D4", "program": "our DFT code", "values": {"volume": 14.0, "a": 5.275, "c": 9.053}, "minus_measured": {"volume": -0.07, "a": -0.011, "c": -0.013}, "volume_above_measured_percent": -0.5, "vCPU_hours": 0.14, "longest_run": "Our DFT code, r²SCAN+D4 relaxation (18 atoms, 36 k-points, 9 steps): 34 s on 4 vCPUs (AMD EPYC)"}, {"method": "r²SCAN+rVV10", "program": "our DFT code", "values": {"volume": 13.83, "a": 5.261, "c": 8.991}, "minus_measured": {"volume": -0.24, "a": -0.025, "c": -0.075}, "volume_above_measured_percent": -1.7, "vCPU_hours": 0.19, "longest_run": "Our DFT code, r²SCAN+rVV10 relaxation (18 atoms, 36 k-points, 8 steps): 19 s on 4 vCPUs (AMD EPYC)"}, {"method": "SCAN", "program": "VASP 6.6.1", "values": {"volume": 14.0, "a": 5.27, "c": 9.075}, "minus_measured": {"volume": -0.07, "a": -0.016, "c": 0.009}, "volume_above_measured_percent": -0.5}], "functionals with a Hubbard U": [{"method": "PBE+U", "program": "our DFT code", "values": {"volume": 15.03, "a": 5.346, "c": 9.469}, "minus_measured": {"volume": 0.96, "a": 0.06, "c": 0.403}, "volume_above_measured_percent": 6.8, "vCPU_hours": 0.16, "longest_run": "Our DFT code, PBE+U relaxation (18 atoms, 36 k-points, 10 steps): 24 s on 4 vCPUs (AMD EPYC)"}], "hybrid functionals": [{"method": "B3LYP", "program": "our DFT code", "values": {"volume": 15.22, "a": 5.339, "c": 9.613}, "minus_measured": {"volume": 1.15, "a": 0.053, "c": 0.547}, "volume_above_measured_percent": 8.2, "vCPU_hours": 0.67, "longest_run": "Our DFT code, B3LYP relaxation (18 atoms, 18 k-points, 9 steps): 64 s on 16 vCPUs (Intel Xeon)"}, {"method": "HSE06", "program": "our DFT code", "values": {"volume": 14.53, "a": 5.279, "c": 9.383}, "minus_measured": {"volume": 0.46, "a": -0.007, "c": 0.317}, "volume_above_measured_percent": 3.2, "vCPU_hours": 0.83, "longest_run": "Our DFT code, HSE06 relaxation (18 atoms, 18 k-points, 10 steps): 70 s on 16 vCPUs (Intel Xeon)"}, {"method": "HSE06", "program": "VASP 6.6.1", "values": {"volume": 14.44, "a": 5.272, "c": 9.353}, "minus_measured": {"volume": 0.37, "a": -0.014, "c": 0.287}, "volume_above_measured_percent": 2.6}, {"method": "HSE06+D3", "program": "our DFT code", "caution": "Some of these results are doubtful; see the notes after them.", "values": {"volume": 13.67, "a": 5.228, "c": 9.002}, "minus_measured": {"volume": -0.4, "a": -0.058, "c": -0.064}, "volume_above_measured_percent": -2.9, "vCPU_hours": 0.62, "longest_run": "Our DFT code, HSE06+D3 relaxation (18 atoms, 18 k-points, 8 steps): 49 s on 16 vCPUs (Intel Xeon)"}, {"method": "HSEsol", "program": "our DFT code", "values": {"volume": 13.72, "a": 5.226, "c": 9.042}, "minus_measured": {"volume": -0.35, "a": -0.06, "c": -0.024}, "volume_above_measured_percent": -2.5, "vCPU_hours": 1.2, "longest_run": "Our DFT code, HSEsol relaxation (18 atoms, 18 k-points, 8 steps): 3.2 min on 16 vCPUs (Intel Xeon)"}, {"method": "PBE0", "program": "our DFT code", "values": {"volume": 14.48, "a": 5.279, "c": 9.355}, "minus_measured": {"volume": 0.41, "a": -0.007, "c": 0.289}, "volume_above_measured_percent": 2.9, "vCPU_hours": 0.8, "longest_run": "Our DFT code, PBE0 relaxation (18 atoms, 18 k-points, 10 steps): 99 s on 16 vCPUs (Intel Xeon)"}, {"method": "r²SCAN0", "program": "our DFT code", "values": {"volume": 13.97, "a": 5.248, "c": 9.133}, "minus_measured": {"volume": -0.1, "a": -0.038, "c": 0.067}, "volume_above_measured_percent": -0.7, "vCPU_hours": 0.72, "longest_run": "Our DFT code, r²SCAN0 relaxation (18 atoms, 18 k-points, 9 steps): 98 s on 16 vCPUs (Intel Xeon)"}, {"method": "r²SCANh", "program": "our DFT code", "values": {"volume": 14.09, "a": 5.27, "c": 9.133}, "minus_measured": {"volume": 0.02, "a": -0.016, "c": 0.067}, "volume_above_measured_percent": 0.1, "vCPU_hours": 0.47, "longest_run": "Our DFT code, r²SCANh relaxation (18 atoms, 18 k-points, 8 steps): 44 s on 16 vCPUs (AMD EPYC)"}]}, "without_a_value": [{"methods": ["r²SCAN in ABINIT"]}, {"methods": ["r²SCAN-L in VASP"], "why": "Our set-up doesn't run it."}, {"methods": ["OFR2 in VASP"], "why": "Our set-up doesn't run it."}], "notes_on_the_results": {"notes_on_several_methods": [{"methods": ["PBE+D3", "revPBE+D3", "r²SCAN+D3", "HSE06+D3"], "note": "D3's coefficients change steeply with this crystal's size, which may have given it a false cell, energy, modulus or magnetic order."}]}}